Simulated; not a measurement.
{"formula": "Mn3Al2Si3O12", "space_group": "Ia-3d", "property": "cell", "units": {"volume": "Å³ per atom", "a": "Å"}, "notes": ["The measured volume is a single paper's, mostly at room temperature, and other papers' can differ from it by 1 or 2%.", "A calculated cell leaves out zero-point and thermal expansion, unless its method names them.", "The starting structure is a measured one from the Crystallography Open Database, with 80 atoms in the primitive cell.", "The ground states with a U are in r²SCAN+U (U = 1.7 eV on Mn) and PBE+U (U = 3.9 eV on Mn).", "Each ground state has the lowest of a few collinear magnetic orders, which needn't be the real crystal's.", "A method without structure_from relaxed the crystal itself. Its time sums all of its runs on this crystal, with any search of magnetic orders. A method with structure_from starts from that ground state, whose runs its time leaves out, and so does one with relaxed_again_from, which then relaxes the crystal by its own method. Runs on elements and free atoms, which many crystals share, are mostly left out too. Machines differ, so like runs' times can differ severalfold. K-points are counted before symmetry."], "caution": "Some of these results are doubtful; see the notes after them.", "measured": [{"quantity": "volume", "value": 9.79, "conditions": "at 298 K", "source": "Rodehorst et al., American Mineralogist 87, 542, 2002; COD 9002692"}, {"quantity": "a", "value": 11.615, "conditions": "at 298 K", "source": "Rodehorst et al., American Mineralogist 87, 542, 2002; COD 9002692"}], "calculated": {"the local density approximation": [{"method": "LDA", "program": "our DFT code", "values": {"volume": 9.45, "a": 11.477}, "minus_measured": {"volume": -0.34, "a": -0.138}, "volume_above_measured_percent": -3.5, "magnetic_order": "antiferromagnetic", "vCPU_hours": 3.9, "longest_run": "Our DFT code, LDA single point with band energies (80 atoms, 4×4×4 k-mesh, bands at 56 k-points, spin-polarised): 4.5 min on 16 vCPUs (AMD EPYC)"}], "GGAs": [{"method": "AM05", "program": "VASP 6.6.1", "values": {"volume": 9.82, "a": 11.627}, "minus_measured": {"volume": 0.03, "a": 0.012}, "volume_above_measured_percent": 0.3, "magnetic_order": "antiferromagnetic"}, {"method": "BLYP", "program": "our DFT code", "values": {"volume": 10.33, "a": 11.825}, "minus_measured": {"volume": 0.54, "a": 0.21}, "volume_above_measured_percent": 5.5, "magnetic_order": "antiferromagnetic", "vCPU_hours": 2.8, "longest_run": "Our DFT code, BLYP single point with band energies (80 atoms, 4×4×4 k-mesh, bands at 13 k-points, spin-polarised): 80 s on 16 vCPUs (Intel Xeon)"}, {"method": "PBE", "program": "our DFT code", "values": {"volume": 10.08, "a": 11.728}, "minus_measured": {"volume": 0.29, "a": 0.113}, "volume_above_measured_percent": 3.0, "magnetic_order": "antiferromagnetic", "vCPU_hours": 2.9, "longest_run": "Our DFT code, PBE single point with band energies (80 atoms, 4×4×4 k-mesh, bands at 24 k-points, spin-polarised): 1.9 min on 16 vCPUs (AMD EPYC)"}, {"method": "PBEsol", "program": "our DFT code", "values": {"volume": 9.76, "a": 11.602}, "minus_measured": {"volume": -0.03, "a": -0.013}, "volume_above_measured_percent": -0.3, "magnetic_order": "antiferromagnetic", "vCPU_hours": 2.8, "longest_run": "Our DFT code, PBEsol single point with band energies (80 atoms, 4×4×4 k-mesh, bands at 25 k-points, spin-polarised): 1.9 min on 16 vCPUs (Intel Xeon)"}, {"method": "revPBE", "program": "our DFT code", "values": {"volume": 10.3, "a": 11.812}, "minus_measured": {"volume": 0.51, "a": 0.197}, "volume_above_measured_percent": 5.2, "magnetic_order": "antiferromagnetic", "vCPU_hours": 3.6, "longest_run": "Our DFT code, revPBE single point with band energies (80 atoms, 4×4×4 k-mesh, bands at 9 k-points, spin-polarised): 2.6 min on 16 vCPUs (Intel Xeon)"}, {"method": "RPBE", "program": "our DFT code", "values": {"volume": 10.37, "a": 11.84}, "minus_measured": {"volume": 0.58, "a": 0.225}, "volume_above_measured_percent": 5.9, "magnetic_order": "antiferromagnetic", "vCPU_hours": 3.0, "longest_run": "Our DFT code, RPBE single point (80 atoms, 4×4×4 k-mesh, spin-polarised): 1.8 min on 16 vCPUs (Intel Xeon)"}, {"method": "PBEsol, at 300 K with vibrations, on the crystal relaxed again in that", "program": "Our DFT code; the learned potential PET-OMat", "relaxed_again_from": "r²SCAN+U", "calculation": "quasi-harmonic phonons", "magnetic_order_of_its_ground_state": "antiferromagnetic, undecided", "notes": ["Learned potentials only chose its wavevectors and screened its stability."], "values": {"volume": 9.88}, "details": {"volume": "and 9.75 without them"}, "minus_measured": {"volume": 0.09}, "vCPU_hours": 47, "longest_run": "Our DFT code, PBEsol single point (160 atoms, 16 k-points, spin-polarised): 5.5 min on 16 vCPUs (Intel Xeon)"}], "GGAs with dispersion forces": [{"method": "BEEF-vdW", "program": "VASP 6.6.1", "values": {"volume": 10.15, "a": 11.754}, "minus_measured": {"volume": 0.36, "a": 0.139}, "volume_above_measured_percent": 3.6, "magnetic_order": "antiferromagnetic"}, {"method": "optB86b-vdW", "program": "VASP 6.6.1", "values": {"volume": 9.9, "a": 11.657}, "minus_measured": {"volume": 0.11, "a": 0.042}, "volume_above_measured_percent": 1.1, "magnetic_order": "antiferromagnetic"}, {"method": "optB88-vdW", "program": "VASP 6.6.1", "values": {"volume": 9.96, "a": 11.682}, "minus_measured": {"volume": 0.17, "a": 0.067}, "volume_above_measured_percent": 1.8, "magnetic_order": "antiferromagnetic"}, {"method": "PBE+D3", "program": "our DFT code", "caution": "Some of these results are doubtful; see the notes after them.", "values": {"volume": 9.85, "a": 11.638}, "minus_measured": {"volume": 0.06, "a": 0.023}, "volume_above_measured_percent": 0.6, "magnetic_order": "antiferromagnetic", "vCPU_hours": 2.9, "longest_run": "Our DFT code, PBE+D3 single point with band energies (80 atoms, 4×4×4 k-mesh, bands at 25 k-points, spin-polarised): 1.7 min on 16 vCPUs (AMD EPYC)"}, {"method": "rev-vdW-DF2", "program": "VASP 6.6.1", "values": {"volume": 9.92, "a": 11.664}, "minus_measured": {"volume": 0.13, "a": 0.049}, "volume_above_measured_percent": 1.3, "magnetic_order": "antiferromagnetic"}, {"method": "revPBE+D3", "program": "our DFT code", "caution": "Some of these results are doubtful; see the notes after them.", "values": {"volume": 9.83, "a": 11.631}, "minus_measured": {"volume": 0.04, "a": 0.016}, "volume_above_measured_percent": 0.4, "magnetic_order": "antiferromagnetic", "vCPU_hours": 3.0, "longest_run": "Our DFT code, revPBE+D3 single point with band energies (80 atoms, 4×4×4 k-mesh, bands at 25 k-points, spin-polarised): 1.7 min on 16 vCPUs (AMD EPYC)"}, {"method": "rVV10", "program": "VASP 6.6.1", "values": {"volume": 10.12, "a": 11.743}, "minus_measured": {"volume": 0.33, "a": 0.128}, "volume_above_measured_percent": 3.4, "magnetic_order": "antiferromagnetic"}, {"method": "vdW-DF-cx", "program": "VASP 6.6.1", "values": {"volume": 9.85, "a": 11.636}, "minus_measured": {"volume": 0.06, "a": 0.021}, "volume_above_measured_percent": 0.6, "magnetic_order": "antiferromagnetic"}, {"method": "vdW-DF2", "program": "VASP 6.6.1", "values": {"volume": 10.45, "a": 11.868}, "minus_measured": {"volume": 0.66, "a": 0.253}, "volume_above_measured_percent": 6.7, "magnetic_order": "antiferromagnetic"}, {"method": "vdW-DF3-opt2", "program": "VASP 6.6.1", "values": {"volume": 9.87, "a": 11.646}, "minus_measured": {"volume": 0.08, "a": 0.031}, "volume_above_measured_percent": 0.8, "magnetic_order": "antiferromagnetic"}], "meta-GGAs": [{"method": "LAK", "program": "VASP 6.6.1", "values": {"volume": 9.92, "a": 11.663}, "minus_measured": {"volume": 0.13, "a": 0.048}, "volume_above_measured_percent": 1.3, "magnetic_order": "antiferromagnetic"}, {"method": "MS2", "program": "VASP 6.6.1", "values": {"volume": 9.75, "a": 11.597}, "minus_measured": {"volume": -0.04, "a": -0.018}, "volume_above_measured_percent": -0.5, "magnetic_order": "antiferromagnetic"}, {"method": "revTPSS", "program": "VASP 6.6.1", "values": {"volume": 9.86, "a": 11.641}, "minus_measured": {"volume": 0.07, "a": 0.026}, "volume_above_measured_percent": 0.7, "magnetic_order": "ferromagnetic, undecided"}, {"method": "r²SCAN", "program": "our DFT code", "values": {"volume": 9.78, "a": 11.609}, "minus_measured": {"volume": -0.01, "a": -0.006}, "volume_above_measured_percent": -0.1, "magnetic_order": "antiferromagnetic", "vCPU_hours": 3.7, "longest_run": "Our DFT code, r²SCAN single point with band energies (80 atoms, 4×4×4 k-mesh, bands at 14 k-points, spin-polarised): 96 s on 16 vCPUs (AMD EPYC)"}, {"method": "r²SCAN", "program": "VASP 6.6.1", "values": {"volume": 9.78, "a": 11.609}, "minus_measured": {"volume": -0.01, "a": -0.006}, "volume_above_measured_percent": -0.1, "magnetic_order": "antiferromagnetic"}, {"method": "r²SCAN+D3", "program": "our DFT code", "caution": "Some of these results are doubtful; see the notes after them.", "values": {"volume": 9.68, "a": 11.569}, "minus_measured": {"volume": -0.11, "a": -0.046}, "volume_above_measured_percent": -1.2, "magnetic_order": "antiferromagnetic", "vCPU_hours": 3.7, "longest_run": "Our DFT code, r²SCAN+D3 single point with band energies (80 atoms, 4×4×4 k-mesh, bands at 24 k-points, spin-polarised): 2.0 min on 16 vCPUs (AMD EPYC)"}, {"method": "r²SCAN+D4", "program": "our DFT code", "values": {"volume": 9.71, "a": 11.58}, "minus_measured": {"volume": -0.08, "a": -0.035}, "volume_above_measured_percent": -0.9, "magnetic_order": "antiferromagnetic", "vCPU_hours": 3.7, "longest_run": "Our DFT code, r²SCAN+D4 single point with band energies (80 atoms, 4×4×4 k-mesh, bands at 24 k-points, spin-polarised): 1.7 min on 16 vCPUs (AMD EPYC)"}, {"method": "r²SCAN+rVV10", "program": "our DFT code", "values": {"volume": 9.7, "a": 11.58}, "minus_measured": {"volume": -0.09, "a": -0.035}, "volume_above_measured_percent": -0.9, "magnetic_order": "antiferromagnetic", "vCPU_hours": 3.6, "longest_run": "Our DFT code, r²SCAN+rVV10 single point with band energies (80 atoms, 4×4×4 k-mesh, bands at 17 k-points, spin-polarised): 1.8 min on 16 vCPUs (AMD EPYC)"}, {"method": "SCAN", "program": "VASP 6.6.1", "values": {"volume": 9.72, "a": 11.587}, "minus_measured": {"volume": -0.07, "a": -0.028}, "volume_above_measured_percent": -0.7, "magnetic_order": "antiferromagnetic"}], "functionals with a Hubbard U": [{"method": "PBE+U", "program": "our DFT code", "values": {"volume": 10.17, "a": 11.763}, "minus_measured": {"volume": 0.38, "a": 0.148}, "volume_above_measured_percent": 3.9, "magnetic_order": "antiferromagnetic, undecided", "vCPU_hours": 3.2, "longest_run": "Our DFT code, PBE+U single point with band energies (80 atoms, 4×4×4 k-mesh, bands at 14 k-points, spin-polarised): 91 s on 16 vCPUs (AMD EPYC)"}, {"method": "r²SCAN+U", "program": "our DFT code", "values": {"volume": 9.81, "a": 11.623}, "minus_measured": {"volume": 0.02, "a": 0.008}, "volume_above_measured_percent": 0.2, "magnetic_order": "antiferromagnetic, undecided", "vCPU_hours": 2.5, "H100_GPU_hours": 0.0062, "longest_run": "Our DFT code, r²SCAN+U single point (80 atoms, 4×4×4 k-mesh, spin-polarised): 7.1 min on 4 vCPUs (Intel Xeon Platinum 8375C)"}, {"method": "r²SCAN+U, at 300 K with vibrations", "program": "Our DFT code; the learned potential PET-OMat", "structure_from": "r²SCAN+U", "calculation": "quasi-harmonic phonons", "magnetic_order_of_its_ground_state": "antiferromagnetic, undecided", "notes": ["Learned potentials only chose its wavevectors and screened its stability."], "values": {"volume": 9.94}, "details": {"volume": "and 9.81 without them"}, "minus_measured": {"volume": 0.15}, "vCPU_hours": 49, "longest_run": "Our DFT code, r²SCAN+U single point (160 atoms, 8 k-points, spin-polarised): 4.8 min on 16 vCPUs (Intel Xeon)"}], "hybrid functionals": [{"method": "B3LYP", "program": "our DFT code", "values": {"volume": 10.01, "a": 11.699}, "minus_measured": {"volume": 0.22, "a": 0.084}, "volume_above_measured_percent": 2.2, "magnetic_order": "antiferromagnetic", "vCPU_hours": 16, "longest_run": "Our DFT code, B3LYP single point (80 atoms, 2×2×2 k-mesh, spin-polarised): 6.7 min on 32 vCPUs (AMD EPYC)"}, {"method": "HSE06", "program": "our DFT code", "values": {"volume": 9.79, "a": 11.613}, "minus_measured": {"volume": 0.0, "a": -0.002}, "volume_above_measured_percent": 0.0, "magnetic_order": "antiferromagnetic", "vCPU_hours": 17, "longest_run": "Our DFT code, HSE06 single point (80 atoms, 2×2×2 k-mesh, spin-polarised): 11 min on 32 vCPUs (Intel Xeon)"}, {"method": "HSE06+D3", "program": "our DFT code", "caution": "Some of these results are doubtful; see the notes after them.", "values": {"volume": 9.55, "a": 11.52}, "minus_measured": {"volume": -0.24, "a": -0.095}, "volume_above_measured_percent": -2.4, "magnetic_order": "antiferromagnetic", "vCPU_hours": 18, "longest_run": "Our DFT code, HSE06+D3 single point (80 atoms, 2×2×2 k-mesh, spin-polarised): 8.9 min on 32 vCPUs (Intel Xeon)"}, {"method": "HSEsol", "program": "our DFT code", "values": {"volume": 9.58, "a": 11.528}, "minus_measured": {"volume": -0.21, "a": -0.087}, "volume_above_measured_percent": -2.2, "magnetic_order": "antiferromagnetic", "vCPU_hours": 43, "longest_run": "Our DFT code, HSEsol relaxation (80 atoms, 2×2×2 k-mesh, spin-polarised, 5 steps): 22 min on 32 vCPUs (Intel Xeon)"}, {"method": "PBE0", "program": "our DFT code", "values": {"volume": 9.79, "a": 11.612}, "minus_measured": {"volume": 0.0, "a": -0.003}, "volume_above_measured_percent": -0.1, "magnetic_order": "antiferromagnetic", "vCPU_hours": 13, "longest_run": "Our DFT code, PBE0 single point (80 atoms, 2×2×2 k-mesh, spin-polarised): 6.0 min on 32 vCPUs (AMD EPYC)"}, {"method": "r²SCAN0", "program": "our DFT code", "values": {"volume": 9.62, "a": 11.548}, "minus_measured": {"volume": -0.17, "a": -0.067}, "volume_above_measured_percent": -1.7, "magnetic_order": "antiferromagnetic", "vCPU_hours": 26, "longest_run": "Our DFT code, r²SCAN0 relaxation (80 atoms, 2×2×2 k-mesh, spin-polarised, 4 steps): 15 min on 32 vCPUs (AMD EPYC)"}, {"method": "r²SCANh", "program": "our DFT code", "values": {"volume": 9.71, "a": 11.583}, "minus_measured": {"volume": -0.08, "a": -0.032}, "volume_above_measured_percent": -0.8, "magnetic_order": "antiferromagnetic", "vCPU_hours": 23, "longest_run": "Our DFT code, r²SCANh relaxation (80 atoms, 2×2×2 k-mesh, spin-polarised, 4 steps): 16 min on 32 vCPUs (AMD EPYC)"}]}, "without_a_value": [{"methods": ["OFR2 in VASP"], "why": "Our set-up doesn't run it."}, {"methods": ["AFQMC on the volume"], "why": "Our set-up doesn't run it: As it's set up here, AFQMC walks closed shells at one k-point, so it takes only an insulator without moments, and this crystal isn't one."}], "notes_on_the_results": {"notes_on_several_methods": [{"methods": ["PBE+D3", "revPBE+D3", "r²SCAN+D3", "HSE06+D3"], "note": "D3's coefficients change steeply with this crystal's size, which may have given it a false cell, energy, modulus or magnetic order."}]}}